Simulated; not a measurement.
{"formula": "BaGa2Si2O8", "space_group": "C2/c", "property": "cell", "units": {"volume": "Å³ per atom", "a": "Å", "b": "Å", "c": "Å", "β": "degrees"}, "notes": ["The measured volume is a single paper's, mostly at room temperature, and other papers' can differ from it by 1 or 2%.", "A calculated cell leaves out zero-point and thermal expansion, unless its method names them.", "The starting structure is a measured one from the Crystallography Open Database, with 52 atoms in the primitive cell.", "The measured cell has been carried to the calculated one's setting, which needn't be its paper's.", "A method without structure_from relaxed the crystal itself. Its time sums all of its runs on this crystal, with any search of magnetic orders. A method with structure_from starts from that ground state, whose runs its time leaves out, and so does one with relaxed_again_from, which then relaxes the crystal by its own method. Runs on elements and free atoms, which many crystals share, are mostly left out too. Machines differ, so like runs' times can differ severalfold. K-points are counted before symmetry."], "measured": [{"quantity": "volume", "value": 14.66, "conditions": "at an unlisted temperature", "source": "Kroll et al., Acta Crystallographica B 34, 359, 1978; COD 2106371"}, {"quantity": "a", "value": 13.468, "conditions": "at an unlisted temperature", "source": "Kroll et al., Acta Crystallographica B 34, 359, 1978; COD 2106371"}, {"quantity": "b", "value": 13.212, "conditions": "at an unlisted temperature", "source": "Kroll et al., Acta Crystallographica B 34, 359, 1978; COD 2106371"}, {"quantity": "c", "value": 8.726, "conditions": "at an unlisted temperature", "source": "Kroll et al., Acta Crystallographica B 34, 359, 1978; COD 2106371"}, {"quantity": "β", "value": 100.88, "conditions": "at an unlisted temperature", "source": "Kroll et al., Acta Crystallographica B 34, 359, 1978; COD 2106371"}], "calculated": {"the local density approximation": [{"method": "LDA", "program": "dft", "values": {"volume": 14.23, "a": 13.333, "b": 13.101, "c": 8.628, "β": 100.85}, "minus_measured": {"volume": -0.43, "a": -0.135, "b": -0.111, "c": -0.098, "β": -0.03}, "volume_above_measured_percent": -2.9, "vCPU_hours": 0.65, "longest_run": "LDA single point (52 atoms, 60 k-points): 48 s on 16 vCPUs (Intel Xeon)"}], "GGAs": [{"method": "BLYP", "program": "dft", "values": {"volume": 15.64, "a": 13.758, "b": 13.508, "c": 8.906, "β": 100.73}, "minus_measured": {"volume": 0.98, "a": 0.29, "b": 0.296, "c": 0.18, "β": -0.15}, "volume_above_measured_percent": 6.6, "vCPU_hours": 0.55, "longest_run": "BLYP single point with band energies (52 atoms, 12 k-points, bands at 59 k-points): 46 s on 16 vCPUs (AMD EPYC)"}, {"method": "PBE", "program": "dft", "values": {"volume": 15.26, "a": 13.646, "b": 13.397, "c": 8.833, "β": 100.74}, "minus_measured": {"volume": 0.6, "a": 0.178, "b": 0.185, "c": 0.107, "β": -0.14}, "volume_above_measured_percent": 4.1, "vCPU_hours": 0.47, "longest_run": "PBE single point with band energies (52 atoms, 12 k-points, bands at 59 k-points): 31 s on 16 vCPUs (Intel Xeon)"}, {"method": "PBEsol", "program": "dft", "values": {"volume": 14.73, "a": 13.488, "b": 13.245, "c": 8.729, "β": 100.8}, "minus_measured": {"volume": 0.07, "a": 0.02, "b": 0.033, "c": 0.003, "β": -0.08}, "volume_above_measured_percent": 0.5, "vCPU_hours": 0.57, "longest_run": "PBEsol single point with band energies (52 atoms, 18 k-points, bands at 58 k-points): 48 s on 16 vCPUs (Intel Xeon)"}, {"method": "revPBE", "program": "dft", "values": {"volume": 15.64, "a": 13.761, "b": 13.504, "c": 8.905, "β": 100.69}, "minus_measured": {"volume": 0.98, "a": 0.293, "b": 0.292, "c": 0.179, "β": -0.19}, "volume_above_measured_percent": 6.7, "vCPU_hours": 0.45, "longest_run": "revPBE single point with band energies (52 atoms, 12 k-points, bands at 59 k-points): 28 s on 16 vCPUs (AMD EPYC)"}, {"method": "RPBE", "program": "dft", "values": {"volume": 15.76, "a": 13.797, "b": 13.537, "c": 8.93, "β": 100.69}, "minus_measured": {"volume": 1.1, "a": 0.329, "b": 0.325, "c": 0.204, "β": -0.19}, "volume_above_measured_percent": 7.5, "vCPU_hours": 0.51, "longest_run": "RPBE single point with band energies (52 atoms, 12 k-points, bands at 49 k-points): 23 s on 16 vCPUs (AMD EPYC)"}], "GGAs with dispersion forces": [{"method": "PBE+D3", "program": "dft", "values": {"volume": 14.92, "a": 13.549, "b": 13.306, "c": 8.758, "β": 100.76}, "minus_measured": {"volume": 0.26, "a": 0.081, "b": 0.094, "c": 0.032, "β": -0.12}, "volume_above_measured_percent": 1.7, "vCPU_hours": 0.45, "longest_run": "PBE+D3 single point with band energies (52 atoms, 18 k-points, bands at 59 k-points): 27 s on 16 vCPUs (AMD EPYC)"}, {"method": "revPBE+D3", "program": "dft", "values": {"volume": 14.98, "a": 13.568, "b": 13.327, "c": 8.768, "β": 100.72}, "minus_measured": {"volume": 0.32, "a": 0.1, "b": 0.115, "c": 0.042, "β": -0.16}, "volume_above_measured_percent": 2.2, "vCPU_hours": 0.59, "longest_run": "revPBE+D3 single point with band energies (52 atoms, 18 k-points, bands at 59 k-points): 32 s on 16 vCPUs (AMD EPYC)"}], "meta-GGAs": [{"method": "r²SCAN", "program": "dft", "values": {"volume": 14.77, "a": 13.497, "b": 13.243, "c": 8.75, "β": 100.86}, "minus_measured": {"volume": 0.11, "a": 0.029, "b": 0.031, "c": 0.024, "β": -0.02}, "volume_above_measured_percent": 0.7, "vCPU_hours": 0.68, "longest_run": "r²SCAN single point with band energies (52 atoms, 18 k-points, bands at 58 k-points): 48 s on 16 vCPUs (AMD EPYC)"}, {"method": "r²SCAN+D3", "program": "dft", "values": {"volume": 14.62, "a": 13.455, "b": 13.206, "c": 8.715, "β": 100.88}, "minus_measured": {"volume": -0.04, "a": -0.013, "b": -0.006, "c": -0.011, "β": 0.0}, "volume_above_measured_percent": -0.3, "vCPU_hours": 0.6, "longest_run": "r²SCAN+D3 single point with band energies (52 atoms, 18 k-points, bands at 58 k-points): 45 s on 16 vCPUs (AMD EPYC)"}, {"method": "r²SCAN+D4", "program": "dft", "values": {"volume": 14.63, "a": 13.458, "b": 13.21, "c": 8.717, "β": 100.88}, "minus_measured": {"volume": -0.03, "a": -0.01, "b": -0.002, "c": -0.009, "β": 0.0}, "volume_above_measured_percent": -0.2, "vCPU_hours": 0.62, "longest_run": "r²SCAN+D4 single point with band energies (52 atoms, 18 k-points, bands at 58 k-points): 37 s on 16 vCPUs (AMD EPYC)"}, {"method": "r²SCAN+rVV10", "program": "dft", "values": {"volume": 14.59, "a": 13.446, "b": 13.196, "c": 8.711, "β": 100.91}, "minus_measured": {"volume": -0.07, "a": -0.022, "b": -0.016, "c": -0.015, "β": 0.03}, "volume_above_measured_percent": -0.5, "vCPU_hours": 0.54, "longest_run": "r²SCAN+rVV10 single point with band energies (52 atoms, 18 k-points, bands at 58 k-points): 31 s on 16 vCPUs (AMD EPYC)"}], "hybrid functionals": [{"method": "B3LYP", "program": "dft", "values": {"volume": 15.19, "a": 13.623, "b": 13.381, "c": 8.82, "β": 100.75}, "minus_measured": {"volume": 0.53, "a": 0.155, "b": 0.169, "c": 0.094, "β": -0.13}, "volume_above_measured_percent": 3.6, "vCPU_hours": 1.7, "longest_run": "B3LYP relaxation (52 atoms, 9 k-points, 5 steps): 2.3 min on 16 vCPUs (Intel Xeon)"}, {"method": "HSE06", "program": "dft", "values": {"volume": 14.87, "a": 13.527, "b": 13.287, "c": 8.758, "β": 100.74}, "minus_measured": {"volume": 0.21, "a": 0.059, "b": 0.075, "c": 0.032, "β": -0.14}, "volume_above_measured_percent": 1.4, "vCPU_hours": 1.2, "longest_run": "HSE06 relaxation (52 atoms, 9 k-points, 5 steps): 72 s on 16 vCPUs (AMD EPYC)"}, {"method": "HSE06+D3", "program": "dft", "values": {"volume": 14.49, "a": 13.419, "b": 13.188, "c": 8.669, "β": 100.74}, "minus_measured": {"volume": -0.17, "a": -0.049, "b": -0.024, "c": -0.057, "β": -0.14}, "volume_above_measured_percent": -1.1, "vCPU_hours": 1.6, "longest_run": "HSE06+D3 relaxation (52 atoms, 9 k-points, 5 steps): 2.1 min on 16 vCPUs (Intel Xeon)"}, {"method": "HSEsol", "program": "dft", "values": {"volume": 14.51, "a": 13.415, "b": 13.181, "c": 8.687, "β": 100.79}, "minus_measured": {"volume": -0.15, "a": -0.053, "b": -0.031, "c": -0.039, "β": -0.09}, "volume_above_measured_percent": -1.0, "vCPU_hours": 8.4, "longest_run": "HSEsol relaxation (52 atoms, 9 k-points, 7 steps): 24 min on 16 vCPUs (AMD EPYC)"}, {"method": "PBE0", "program": "dft", "values": {"volume": 14.86, "a": 13.523, "b": 13.283, "c": 8.757, "β": 100.75}, "minus_measured": {"volume": 0.2, "a": 0.055, "b": 0.071, "c": 0.031, "β": -0.13}, "volume_above_measured_percent": 1.4, "vCPU_hours": 2.0, "longest_run": "PBE0 relaxation (52 atoms, 9 k-points, 5 steps): 3.9 min on 16 vCPUs (Intel Xeon)"}, {"method": "r²SCAN0", "program": "dft", "values": {"volume": 14.59, "a": 13.438, "b": 13.194, "c": 8.716, "β": 100.84}, "minus_measured": {"volume": -0.07, "a": -0.03, "b": -0.018, "c": -0.01, "β": -0.04}, "volume_above_measured_percent": -0.5, "vCPU_hours": 1.5, "longest_run": "r²SCAN0 relaxation (52 atoms, 9 k-points, 5 steps): 74 s on 16 vCPUs (AMD EPYC)"}, {"method": "r²SCANh", "program": "dft", "values": {"volume": 14.7, "a": 13.473, "b": 13.223, "c": 8.736, "β": 100.85}, "minus_measured": {"volume": 0.04, "a": 0.005, "b": 0.011, "c": 0.01, "β": -0.03}, "volume_above_measured_percent": 0.3, "vCPU_hours": 1.4, "longest_run": "r²SCANh relaxation (52 atoms, 9 k-points, 5 steps): 77 s on 16 vCPUs (AMD EPYC)"}]}}